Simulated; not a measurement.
{"formula": "KI", "space_group": "Fm-3m", "property": "heat capacity and entropy", "units": {"heat capacity": "J/(K·mol of atoms)", "standard entropy": "J/(K·mol of atoms)"}, "notes": ["A measured heat capacity is at constant pressure, and so tends to lie above one at constant volume. It also includes any share of the spins and of the conduction electrons.", "A measured entropy includes any share of the spins and of the conduction electrons, and what expansion adds, which a value at a fixed volume leaves out.", "The starting structure is a measured one from the Crystallography Open Database, with 2 atoms in the primitive cell.", "A method without structure_from relaxed the crystal itself. Its time sums all of its runs on this crystal, with any search of magnetic orders. A method with structure_from starts from that ground state, whose runs its time leaves out, and so does one with relaxed_again_from, which then relaxes the crystal by its own method. Runs on elements and free atoms, which many crystals share, are mostly left out too. Machines differ, so like runs' times can differ severalfold. K-points are counted before symmetry."], "measured": [{"quantity": "heat capacity", "value": 26.4, "conditions": "at 300 K", "source": "quoted by Nath et al., arXiv:1603.06924, 2016"}, {"quantity": "standard entropy", "value": 53.15, "conditions": "at 298 K", "source": "quoted by the CRC Handbook of Chemistry and Physics, 2000"}], "calculated": {"learned potentials": [{"method": "PET-MAD", "program": "the learned potential PET-MAD", "relaxed_again_from": "r²SCAN+rVV10", "calculation": "harmonic phonons in a learned potential", "qualified_as": {"heat capacity": "harmonic, at constant volume, on a structure that the potential relaxed and DFT didn't, at 298 K", "standard entropy": "harmonic, on a structure that the potential relaxed and DFT didn't, at 298 K"}, "values": {"heat capacity": 24.6, "standard entropy": 52.8}, "minus_measured": {"heat capacity": -1.8, "standard entropy": -0.4}, "vCPU_hours": 0.022, "longest_run": "phonopy, phonon spectrum and thermal properties from given force constants (2 atoms): 1 s on 4 vCPUs (AMD EPYC)"}, {"method": "PET-MAD, quasi-harmonic to first order, at constant pressure, on a structure that the potential relaxed and DFT didn't, at 300 K", "program": "the learned potential PET-MAD", "relaxed_again_from": "r²SCAN+rVV10", "calculation": "quasi-harmonic phonons in a learned potential", "values": {"heat capacity": 25.9}, "minus_measured": {"heat capacity": -0.5}, "vCPU_hours": 0.047, "longest_run": "The learned potential PET-MAD, relaxation, and quasi-harmonic phonons in supercells (2-atom unit cell): 28 s on 4 vCPUs (AMD EPYC)"}, {"method": "PET-OMAD", "program": "the learned potential PET-OMAD", "relaxed_again_from": "r²SCAN+rVV10", "calculation": "harmonic phonons in a learned potential", "qualified_as": {"heat capacity": "harmonic, at constant volume, on a structure that the potential relaxed and DFT didn't, at 298 K", "standard entropy": "harmonic, on a structure that the potential relaxed and DFT didn't, at 298 K"}, "values": {"heat capacity": 24.7, "standard entropy": 54.9}, "minus_measured": {"heat capacity": -1.7, "standard entropy": 1.8}, "vCPU_hours": 0.022, "longest_run": "phonopy, phonon spectrum and thermal properties from given force constants (2 atoms): 1 s on 4 vCPUs (AMD EPYC)"}, {"method": "PET-OMAD, quasi-harmonic to first order, at constant pressure, on a structure that the potential relaxed and DFT didn't, at 300 K", "program": "the learned potential PET-OMAD", "relaxed_again_from": "r²SCAN+rVV10", "calculation": "quasi-harmonic phonons in a learned potential", "values": {"heat capacity": 27.0}, "minus_measured": {"heat capacity": 0.6}, "vCPU_hours": 0.048, "longest_run": "The learned potential PET-OMAD, relaxation, and quasi-harmonic phonons in supercells (2-atom unit cell): 33 s on 4 vCPUs (AMD EPYC)"}, {"method": "PET-OMat", "program": "the learned potential PET-OMat", "relaxed_again_from": "r²SCAN+rVV10", "calculation": "harmonic phonons in a learned potential", "qualified_as": {"heat capacity": "harmonic, at constant volume, on a structure that the potential relaxed and DFT didn't, at 298 K", "standard entropy": "harmonic, on a structure that the potential relaxed and DFT didn't, at 298 K"}, "values": {"heat capacity": 24.7, "standard entropy": 55.4}, "minus_measured": {"heat capacity": -1.7, "standard entropy": 2.2}, "vCPU_hours": 0.02, "longest_run": "phonopy, phonon spectrum and thermal properties from given force constants (2 atoms): 1 s on 4 vCPUs (AMD EPYC)"}, {"method": "PET-OMat, quasi-harmonic to first order, at constant pressure, on a structure that the potential relaxed and DFT didn't, at 300 K", "program": "the learned potential PET-OMat", "relaxed_again_from": "r²SCAN+rVV10", "calculation": "quasi-harmonic phonons in a learned potential", "values": {"heat capacity": 26.7}, "minus_measured": {"heat capacity": 0.3}, "vCPU_hours": 0.04, "longest_run": "The learned potential PET-OMat, relaxation, and quasi-harmonic phonons in supercells (2-atom unit cell): 24 s on 4 vCPUs (AMD EPYC)"}], "GGAs": [{"method": "PBEsol, quasi-harmonic to first order, at constant pressure, with the electrons' part, if any, at 300 K, on the crystal relaxed again in that", "program": "The DFT code; the learned potential PET-OMAD; the learned potential PET-MAD; the learned potential PET-OMat", "relaxed_again_from": "r²SCAN+rVV10", "calculation": "quasi-harmonic phonons", "notes": ["Learned potentials only chose its wavevectors and screened its stability."], "values": {"heat capacity": 26.1}, "minus_measured": {"heat capacity": -0.3}, "vCPU_hours": 1.6, "longest_run": "PBEsol single point (12 atoms, 24 k-points, 530 eV cutoff): 46 s on 4 vCPUs (Intel Xeon)"}], "meta-GGAs": [{"method": "r²SCAN+rVV10, quasi-harmonic to first order, at constant pressure, with the electrons' part, if any, at 300 K", "program": "The DFT code; the learned potential PET-OMAD; the learned potential PET-MAD; the learned potential PET-OMat", "structure_from": "r²SCAN+rVV10", "calculation": "quasi-harmonic phonons", "notes": ["Learned potentials only chose its wavevectors and screened its stability."], "values": {"heat capacity": 25.8}, "minus_measured": {"heat capacity": -0.6}, "vCPU_hours": 9.5, "longest_run": "r²SCAN+rVV10 single point (12 atoms, 24 k-points, 531 eV cutoff): 13 min on 4 vCPUs (Intel Xeon)"}]}}